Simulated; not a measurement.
{"formula": "Ag2CrO4", "space_group": "Pnma", "property": "formation and cohesive energy", "units": {"formation energy": "eV per atom", "cohesive energy": "eV per atom"}, "notes": ["A measured enthalpy of formation is usually for about 298 K, and from the elements in their standard states. It includes zero-point motion and the heat that the compound and its elements take up from 0 K, which a calculated formation energy leaves out.", "The measured volume is a single paper's, mostly at room temperature, and other papers' can differ from it by 1 or 2%.", "The starting structure is a measured one from the Crystallography Open Database, with 28 atoms in the primitive cell.", "The ground states with a U are in PBE+U (U = 2.8 eV on Cr).", "A method without structure_from relaxed the crystal itself. Its time sums all of its runs on this crystal, with any search of magnetic orders. A method with structure_from starts from that ground state, whose runs its time leaves out, and so does one with relaxed_again_from, which then relaxes the crystal by its own method. Runs on elements and free atoms, which many crystals share, are mostly left out too. Machines differ, so like runs' times can differ severalfold. K-points are counted before symmetry."], "caution": "Some of these results are doubtful; see the notes after them.", "measured": [{"quantity": "enthalpy of formation", "value": -1.083, "conditions": "at room temperature, taken here to be of the form with space group Pnma", "source": "quoted by Friedrich et al., arXiv:1811.08952, 2018"}, {"quantity": "cohesive energy", "value": 3.99, "conditions": "as an enthalpy, which we made from the first enthalpy of formation above and the elements' measured enthalpies of atomisation at 298 K", "source": "for the elements, Cox et al., CODATA Key Values for Thermodynamics, 1989; McBride et al., NASA Glenn Coefficients for Calculating Thermodynamic Properties of Individual Species, 2002", "remark": "Vibrations, and the free atoms' spin–orbit coupling, usually put such a value below the cohesive energy that is calculated without them, most of all with light or with heavy elements."}], "calculated": {"the local density approximation": [{"method": "LDA", "program": "our DFT code", "notes": ["Its PAW files were made for PBE, and in tests two programs' LDA formation energies typically differed by 0.01 eV per atom, and by 0.02 in oxides."], "values": {"formation energy": -1.235}, "minus_measured": {"formation energy": -0.152}, "volume_above_measured_percent": -9.9, "vCPU_hours": 0.44, "longest_run": "Our DFT code, LDA single point (28 atoms, 36 k-points, spin-polarised, light settings): 54 s on 4 vCPUs (Intel Xeon)"}], "GGAs": [{"method": "BLYP", "program": "our DFT code", "caution": "Some of these results are doubtful; see the notes after them.", "values": {"formation energy": -1.227}, "minus_measured": {"formation energy": -0.144}, "volume_above_measured_percent": 12.1, "vCPU_hours": 0.38, "longest_run": "Our DFT code, BLYP single point (28 atoms, 96 k-points): 43 s on 4 vCPUs (Intel Xeon)", "notes_on_the_results": {"notes": ["Its relaxation moved far from the starting structure, so its bonding may differ from the real crystal's."]}}, {"method": "PBE", "program": "VASP 6.6.1", "values": {"formation energy": -1.079}, "minus_measured": {"formation energy": 0.004}, "volume_above_measured_percent": 3.9}, {"method": "PBE", "program": "our DFT code", "values": {"formation energy": -1.078}, "minus_measured": {"formation energy": 0.005}, "volume_above_measured_percent": 3.9, "vCPU_hours": 0.27, "longest_run": "Our DFT code, PBE single point (28 atoms, 96 k-points): 40 s on 4 vCPUs (Intel Xeon)"}, {"method": "PBEsol", "program": "our DFT code", "values": {"formation energy": -1.064}, "minus_measured": {"formation energy": 0.019}, "volume_above_measured_percent": -4.6, "vCPU_hours": 0.27, "longest_run": "Our DFT code, PBEsol relaxation (28 atoms, 24 k-points, 7 steps): 45 s on 4 vCPUs (Intel Xeon)"}, {"method": "PBEsol", "program": "VASP 6.6.1", "values": {"formation energy": -1.071}, "minus_measured": {"formation energy": 0.012}, "volume_above_measured_percent": -4.6}, {"method": "revPBE", "program": "our DFT code", "caution": "Some of these results are doubtful; see the notes after them.", "values": {"formation energy": -1.009}, "minus_measured": {"formation energy": 0.074}, "volume_above_measured_percent": 71.0, "vCPU_hours": 1.2, "longest_run": "Our DFT code, revPBE relaxation (28 atoms, 24 k-points, 24 steps): 2.6 min on 4 vCPUs (Intel Xeon)", "notes_on_the_results": {"notes": ["Its relaxation moved far from the starting structure, so its bonding may differ from the real crystal's."]}}, {"method": "RPBE", "program": "our DFT code", "caution": "Some of these results are doubtful; see the notes after them.", "values": {"formation energy": -1.026}, "minus_measured": {"formation energy": 0.057}, "volume_above_measured_percent": 51.6, "vCPU_hours": 0.93, "longest_run": "Our DFT code, RPBE relaxation (28 atoms, 24 k-points, 16 steps): 2.4 min on 4 vCPUs (Intel Xeon)", "notes_on_the_results": {"notes": ["Its relaxation moved far from the starting structure, so its bonding may differ from the real crystal's."]}}], "GGAs with dispersion forces": [{"method": "BEEF-vdW", "program": "VASP 6.6.1", "values": {"formation energy": -1.119}, "minus_measured": {"formation energy": -0.036}, "volume_above_measured_percent": 8.5}, {"method": "optB86b-vdW", "program": "VASP 6.6.1", "values": {"formation energy": -1.165}, "minus_measured": {"formation energy": -0.082}, "volume_above_measured_percent": -2.1}, {"method": "optB88-vdW", "program": "VASP 6.6.1", "values": {"formation energy": -1.247}, "minus_measured": {"formation energy": -0.164}, "volume_above_measured_percent": -0.4}, {"method": "PBE+D3", "program": "our DFT code", "caution": "Some of these results are doubtful; see the notes after them.", "values": {"formation energy": -1.075}, "minus_measured": {"formation energy": 0.008}, "volume_above_measured_percent": -1.2, "vCPU_hours": 0.24, "longest_run": "Our DFT code, PBE+D3 single point with band energies (28 atoms, 24 k-points, bands at 31 k-points): 40 s on 4 vCPUs (Intel Xeon)"}, {"method": "rev-vdW-DF2", "program": "VASP 6.6.1", "values": {"formation energy": -1.162}, "minus_measured": {"formation energy": -0.079}, "volume_above_measured_percent": -1.4}, {"method": "revPBE+D3", "program": "our DFT code", "caution": "Some of these results are doubtful; see the notes after them.", "values": {"formation energy": -0.995}, "minus_measured": {"formation energy": 0.088}, "volume_above_measured_percent": -0.3, "vCPU_hours": 0.31, "longest_run": "Our DFT code, revPBE+D3 single point (28 atoms, 108 k-points): 45 s on 4 vCPUs (Intel Xeon)"}, {"method": "rVV10", "program": "VASP 6.6.1", "values": {"formation energy": -1.226}, "minus_measured": {"formation energy": -0.143}, "volume_above_measured_percent": 0.8}, {"method": "vdW-DF-cx", "program": "VASP 6.6.1", "values": {"formation energy": -1.096}, "minus_measured": {"formation energy": -0.013}, "volume_above_measured_percent": -3.7}, {"method": "vdW-DF2", "program": "VASP 6.6.1", "values": {"formation energy": -1.389}, "minus_measured": {"formation energy": -0.306}, "volume_above_measured_percent": 9.7}, {"method": "vdW-DF3-opt2", "program": "VASP 6.6.1", "values": {"formation energy": -1.185}, "minus_measured": {"formation energy": -0.102}, "volume_above_measured_percent": -2.3}], "meta-GGAs": [{"method": "LAK", "program": "VASP 6.6.1", "values": {"formation energy": -1.297}, "minus_measured": {"formation energy": -0.214}, "volume_above_measured_percent": 3.1}, {"method": "MS2", "program": "VASP 6.6.1", "values": {"formation energy": -0.992}, "minus_measured": {"formation energy": 0.091}, "volume_above_measured_percent": -2.4}, {"method": "revTPSS", "program": "VASP 6.6.1", "notes": ["In our tests this functional took one or more elements, which it isn't run on, to energies that seem too low by over 0.1 eV per atom. A compound could do the same."], "values": {"formation energy": -0.949}, "minus_measured": {"formation energy": 0.134}, "volume_above_measured_percent": -2.6}, {"method": "r²SCAN", "program": "our DFT code", "values": {"formation energy": -1.17, "cohesive energy": 4.11}, "minus_measured": {"formation energy": -0.087, "cohesive energy": 0.12}, "volume_above_measured_percent": -2.1, "vCPU_hours": 0.33, "longest_run": "Our DFT code, r²SCAN single point (28 atoms, 24 k-points, spin-polarised): 32 s on 4 vCPUs (AMD EPYC)"}, {"method": "r²SCAN", "program": "VASP 6.6.1", "values": {"formation energy": -1.177, "cohesive energy": 4.1}, "minus_measured": {"formation energy": -0.094, "cohesive energy": 0.11}, "volume_above_measured_percent": -2.2}, {"method": "r²SCAN", "program": "ABINIT 10.8.3", "notes": ["With this program's PAW files, the formation energies of some oxides, nitrides and fluorides lay 0.04 to 0.07 eV per atom from another program's in tests."], "values": {"formation energy": -1.153}, "minus_measured": {"formation energy": -0.07}, "volume_above_measured_percent": -2.5}, {"method": "r²SCAN+D3", "program": "our DFT code", "caution": "Some of these results are doubtful; see the notes after them.", "values": {"formation energy": -1.175}, "minus_measured": {"formation energy": -0.092}, "volume_above_measured_percent": -4.0, "vCPU_hours": 0.3, "longest_run": "Our DFT code, r²SCAN+D3 single point (28 atoms, 24 k-points, spin-polarised): 31 s on 4 vCPUs (AMD EPYC)"}, {"method": "r²SCAN+D4", "program": "our DFT code", "values": {"formation energy": -1.201}, "minus_measured": {"formation energy": -0.118}, "volume_above_measured_percent": -3.8, "vCPU_hours": 0.32, "longest_run": "Our DFT code, r²SCAN+D4 single point (28 atoms, 24 k-points, spin-polarised): 49 s on 4 vCPUs (Intel Xeon)"}, {"method": "r²SCAN+rVV10", "program": "our DFT code", "values": {"formation energy": -1.188, "cohesive energy": 4.26}, "minus_measured": {"formation energy": -0.105, "cohesive energy": 0.27}, "volume_above_measured_percent": -4.4, "vCPU_hours": 0.34, "longest_run": "Our DFT code, r²SCAN+rVV10 single point (28 atoms, 24 k-points, spin-polarised): 22 s on 16 vCPUs (Intel Xeon)"}, {"method": "SCAN", "program": "VASP 6.6.1", "values": {"formation energy": -1.172}, "minus_measured": {"formation energy": -0.089}, "volume_above_measured_percent": -3.1}], "functionals with a Hubbard U": [{"method": "PBE+U", "program": "our DFT code", "is_fitted_to_such_measurements": true, "notes": ["The reference energies of O₂, F₂, Cl₂ and each metal with a U, and most values of U, were fitted to measured formation enthalpies, which may have included this crystal's."], "values": {"formation energy": -1.138}, "minus_measured": {"formation energy": -0.055}, "volume_above_measured_percent": 4.0, "vCPU_hours": 0.28, "longest_run": "Our DFT code, PBE+U single point (28 atoms, 96 k-points): 47 s on 4 vCPUs (Intel Xeon)"}], "hybrid functionals": [{"method": "B3LYP", "program": "our DFT code", "values": {"formation energy": -1.112}, "minus_measured": {"formation energy": -0.029}, "volume_above_measured_percent": 8.1, "vCPU_hours": 2.5, "longest_run": "Our DFT code, B3LYP single point (28 atoms, 18 k-points, spin-polarised): 3.8 min on 16 vCPUs (AMD EPYC)"}, {"method": "HSE06", "program": "our DFT code", "values": {"formation energy": -0.897}, "minus_measured": {"formation energy": 0.186}, "volume_above_measured_percent": 3.5, "vCPU_hours": 2.7, "longest_run": "Our DFT code, HSE06 single point (28 atoms, 18 k-points, spin-polarised): 4.1 min on 16 vCPUs (AMD EPYC)"}, {"method": "HSE06+D3", "program": "our DFT code", "caution": "Some of these results are doubtful; see the notes after them.", "values": {"formation energy": -0.877}, "minus_measured": {"formation energy": 0.206}, "volume_above_measured_percent": -1.9, "vCPU_hours": 2.2, "longest_run": "Our DFT code, HSE06+D3 single point (28 atoms, 18 k-points, spin-polarised): 3.5 min on 16 vCPUs (Intel Xeon)"}, {"method": "HSEsol", "program": "our DFT code", "values": {"formation energy": -0.919}, "minus_measured": {"formation energy": 0.164}, "volume_above_measured_percent": -3.1, "vCPU_hours": 5.8, "longest_run": "Our DFT code, HSEsol relaxation (28 atoms, 18 k-points, 5 steps): 4.9 min on 16 vCPUs (AMD EPYC)"}, {"method": "PBE0", "program": "our DFT code", "values": {"formation energy": -0.903}, "minus_measured": {"formation energy": 0.18}, "volume_above_measured_percent": 3.1, "vCPU_hours": 2.8, "longest_run": "Our DFT code, PBE0 single point (28 atoms, 18 k-points, spin-polarised): 5.0 min on 16 vCPUs (Intel Xeon)"}, {"method": "r²SCAN0", "program": "our DFT code", "values": {"formation energy": -0.929}, "minus_measured": {"formation energy": 0.154}, "volume_above_measured_percent": -0.8, "vCPU_hours": 2.9, "longest_run": "Our DFT code, r²SCAN0 single point (28 atoms, 18 k-points, spin-polarised): 4.0 min on 16 vCPUs (AMD EPYC)"}, {"method": "r²SCANh", "program": "our DFT code", "values": {"formation energy": -1.078}, "minus_measured": {"formation energy": 0.005}, "volume_above_measured_percent": -1.5, "vCPU_hours": 3.2, "longest_run": "Our DFT code, r²SCANh single point (28 atoms, 18 k-points, spin-polarised): 7.4 min on 16 vCPUs (Intel Xeon)"}]}, "without_a_value": [{"methods": ["AM05 in VASP"], "why": "It ran, and gave no value of this that we count. Its report says: Elemental O couldn't be calculated in AM05, so there is no formation energy."}, {"methods": ["r²SCAN-L in VASP"], "why": "Our set-up doesn't run it."}, {"methods": ["OFR2 in VASP"], "why": "Our set-up doesn't run it."}], "notes_on_the_results": {"notes_on_several_methods": [{"methods": ["PBE+D3", "revPBE+D3", "r²SCAN+D3", "HSE06+D3"], "note": "D3's coefficients change steeply with this crystal's size, which may have given it a false cell, energy, modulus or magnetic order."}]}}